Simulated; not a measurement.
{"formula": "TbO2", "space_group": "Fm-3m", "property": "band gap", "units": {"optical gap": "eV", "band gap": "eV"}, "notes": ["A measured optical gap includes the effect of vibrations, which usually narrow it, by as much as 1 eV in the widest gaps. The exciton's binding lowers it too, and only some calculations include that. It can lie above a calculated one where the gap is indirect or forbidden, or where it is read from a Tauc plot, which depends on the kind of transition that is assumed.", "A calculated gap leaves out vibrations, spin–orbit coupling and excitons, unless its method names them. A gap of 0 means none, or one under 0.05 eV.", "The starting structure is a calculated one from the Materials Project, with 3 atoms in the primitive cell.", "Our PAW files hold the 4f electrons of Tb in the core, as those of a trivalent ion, so its 4f moments and levels are left out unless a method treats that shell by name. The crystal may really hold Tb⁴⁺, and values for the trivalent ion would then be far off through no fault of the functionals.", "Each ground state has the lowest of a few collinear magnetic orders, which needn't be the real crystal's.", "A method without structure_from relaxed the crystal itself. Its time sums all of its runs on this crystal, with any search of magnetic orders. A method with structure_from starts from that ground state, whose runs its time leaves out, and so does one with relaxed_again_from, which then relaxes the crystal by its own method. Runs on elements and free atoms, which many crystals share, are mostly left out too. Machines differ, so like runs' times can differ severalfold. K-points are counted before symmetry."], "notes_on_several_methods": [{"methods": ["LDA", "AM05", "BLYP", "PBE", "PBEsol", "revPBE", "RPBE", "BEEF-vdW", "optB86b-vdW", "optB88-vdW", "PBE+D3", "rev-vdW-DF2", "revPBE+D3", "rVV10", "vdW-DF-cx", "vdW-DF2", "vdW-DF3-opt2", "LAK", "MS2", "revTPSS", "r²SCAN", "r²SCAN+D3", "r²SCAN+D4", "r²SCAN+rVV10", "SCAN"], "note": "The ground state's runs didn't search the filling of the open d or f shell, so a state of lower energy, perhaps with a gap, may have been missed."}], "measured": [{"quantity": "optical gap", "value": 2, "conditions": "for charge transfer from O 2p to Tb 4f, at an unstated temperature, by diffuse reflectance, taken here to be of the form with space group Fm-3m", "source": "Lukens et al., Chemical Science, 2023", "remark": "The calculation holds the 4f electrons of Tb in the core, and so leaves out their levels, which may set a measured gap."}], "calculated": {"the local density approximation": [], "GGAs": [], "GGAs with dispersion forces": [], "meta-GGAs": [], "hybrid functionals": []}, "without_a_value": [{"methods": ["HSE06 in VASP"], "why": "Our set-up doesn't run it."}, {"methods": ["r²SCAN in ABINIT"], "why": "Our set-up doesn't run it."}, {"methods": ["r²SCAN-L in VASP"], "why": "Our set-up doesn't run it."}, {"methods": ["OFR2 in VASP"], "why": "Our set-up doesn't run it."}], "notes_on_the_results": {"notes_on_several_methods": [{"methods": "all", "note": "By this crystal's formula, its anions need more than three electrons from each Tb, so it may really hold Tb⁴⁺, with another gap, a smaller volume and a lower energy."}, {"methods": ["AM05", "BLYP", "PBE", "PBEsol", "revPBE", "RPBE", "BEEF-vdW", "optB86b-vdW", "optB88-vdW", "PBE+D3", "rev-vdW-DF2", "revPBE+D3", "rVV10", "vdW-DF-cx", "vdW-DF2", "vdW-DF3-opt2", "LAK", "MS2", "revTPSS", "r²SCAN", "r²SCAN+D3", "r²SCAN+D4", "r²SCAN+rVV10", "SCAN", "B3LYP", "HSE06", "HSE06+D3", "HSEsol", "PBE0", "r²SCAN0", "r²SCANh"], "note": "Its relaxed structure has space group I4/mmm."}]}}